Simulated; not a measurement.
{"formula": "Ba2YGaTe5", "space_group": "Cmc2_1", "property": "cell", "units": {"volume": "Å³ per atom", "a": "Å", "b": "Å", "c": "Å"}, "notes": ["The measured volume is a single paper's, mostly at room temperature, and other papers' can differ from it by 1 or 2%.", "A calculated cell leaves out zero-point and thermal expansion, unless its method names them.", "The starting structure is a measured one from the Crystallography Open Database, with 18 atoms in the primitive cell.", "A method without structure_from relaxed the crystal itself. Its time sums all of its runs on this crystal, with any search of magnetic orders. A method with structure_from starts from that ground state, whose runs its time leaves out, and so does one with relaxed_again_from, which then relaxes the crystal by its own method. Runs on elements and free atoms, which many crystals share, are mostly left out too. Machines differ, so like runs' times can differ severalfold. K-points are counted before symmetry."], "measured": [{"quantity": "volume", "value": 34.73, "conditions": "at 153 K", "source": "Yin et al., Inorganic Chemistry, 2012; COD 4330899"}, {"quantity": "a", "value": 4.441, "conditions": "at 153 K", "source": "Yin et al., Inorganic Chemistry, 2012; COD 4330899"}, {"quantity": "b", "value": 20.035, "conditions": "at 153 K", "source": "Yin et al., Inorganic Chemistry, 2012; COD 4330899"}, {"quantity": "c", "value": 14.053, "conditions": "at 153 K", "source": "Yin et al., Inorganic Chemistry, 2012; COD 4330899"}], "calculated": {"the local density approximation": [{"method": "LDA", "program": "our DFT code", "values": {"volume": 32.98, "a": 4.393, "b": 19.698, "c": 13.72}, "minus_measured": {"volume": -1.75, "a": -0.048, "b": -0.337, "c": -0.333}, "volume_above_measured_percent": -5.1, "vCPU_hours": 0.75, "longest_run": "Our DFT code, LDA single point with band energies (18 atoms, 80 k-points, bands at 16 k-points): 99 s on 4 vCPUs (Intel Xeon)"}], "GGAs": [{"method": "BLYP", "program": "our DFT code", "values": {"volume": 39.54, "a": 4.587, "b": 21.231, "c": 14.617}, "minus_measured": {"volume": 4.81, "a": 0.146, "b": 1.196, "c": 0.564}, "volume_above_measured_percent": 13.9, "vCPU_hours": 0.85, "longest_run": "Our DFT code, BLYP single point (18 atoms, 80 k-points): 2.5 min on 4 vCPUs (Intel Xeon)"}, {"method": "PBE", "program": "VASP 6.6.1", "values": {"volume": 36.51, "a": 4.499, "b": 20.554, "c": 14.212}, "minus_measured": {"volume": 1.78, "a": 0.058, "b": 0.519, "c": 0.159}, "volume_above_measured_percent": 5.1}, {"method": "PBE", "program": "our DFT code", "values": {"volume": 36.51, "a": 4.5, "b": 20.562, "c": 14.208}, "minus_measured": {"volume": 1.78, "a": 0.059, "b": 0.527, "c": 0.155}, "volume_above_measured_percent": 5.1, "vCPU_hours": 0.77, "longest_run": "Our DFT code, PBE single point (18 atoms, 80 k-points): 1.9 min on 4 vCPUs (Intel Xeon)"}, {"method": "PBEsol", "program": "our DFT code", "values": {"volume": 34.15, "a": 4.434, "b": 19.992, "c": 13.871}, "minus_measured": {"volume": -0.58, "a": -0.007, "b": -0.043, "c": -0.182}, "volume_above_measured_percent": -1.7, "vCPU_hours": 0.81, "longest_run": "Our DFT code, PBEsol single point (18 atoms, 80 k-points): 99 s on 4 vCPUs (Intel Xeon)"}, {"method": "PBEsol", "program": "VASP 6.6.1", "values": {"volume": 34.21, "a": 4.445, "b": 20.028, "c": 13.836}, "minus_measured": {"volume": -0.52, "a": 0.004, "b": -0.007, "c": -0.217}, "volume_above_measured_percent": -1.5}, {"method": "revPBE", "program": "our DFT code", "values": {"volume": 38.01, "a": 4.536, "b": 20.957, "c": 14.394}, "minus_measured": {"volume": 3.28, "a": 0.095, "b": 0.922, "c": 0.341}, "volume_above_measured_percent": 9.4, "vCPU_hours": 0.74, "longest_run": "Our DFT code, revPBE single point (18 atoms, 80 k-points): 2.1 min on 4 vCPUs (Intel Xeon)"}, {"method": "RPBE", "program": "our DFT code", "values": {"volume": 38.57, "a": 4.549, "b": 21.098, "c": 14.466}, "minus_measured": {"volume": 3.84, "a": 0.108, "b": 1.063, "c": 0.413}, "volume_above_measured_percent": 11.0, "vCPU_hours": 0.79, "longest_run": "Our DFT code, RPBE single point (18 atoms, 80 k-points): 2.5 min on 4 vCPUs (Intel Xeon)"}], "GGAs with dispersion forces": [{"method": "BEEF-vdW", "program": "VASP 6.6.1", "values": {"volume": 37.32, "a": 4.534, "b": 20.666, "c": 14.338}, "minus_measured": {"volume": 2.59, "a": 0.093, "b": 0.631, "c": 0.285}, "volume_above_measured_percent": 7.4}, {"method": "optB86b-vdW", "program": "VASP 6.6.1", "values": {"volume": 34.97, "a": 4.478, "b": 20.118, "c": 13.976}, "minus_measured": {"volume": 0.24, "a": 0.037, "b": 0.083, "c": -0.077}, "volume_above_measured_percent": 0.7}, {"method": "PBE+D3", "program": "our DFT code", "values": {"volume": 34.43, "a": 4.448, "b": 19.973, "c": 13.951}, "minus_measured": {"volume": -0.3, "a": 0.007, "b": -0.062, "c": -0.102}, "volume_above_measured_percent": -0.9, "vCPU_hours": 0.83, "longest_run": "Our DFT code, PBE+D3 single point (18 atoms, 81 k-points): 1.7 min on 4 vCPUs (Intel Xeon)"}, {"method": "rev-vdW-DF2", "program": "VASP 6.6.1", "values": {"volume": 35.14, "a": 4.481, "b": 20.131, "c": 14.024}, "minus_measured": {"volume": 0.41, "a": 0.04, "b": 0.096, "c": -0.029}, "volume_above_measured_percent": 1.2}, {"method": "revPBE+D3", "program": "our DFT code", "values": {"volume": 33.97, "a": 4.434, "b": 19.838, "c": 13.904}, "minus_measured": {"volume": -0.76, "a": -0.007, "b": -0.197, "c": -0.149}, "volume_above_measured_percent": -2.2, "vCPU_hours": 0.82, "longest_run": "Our DFT code, revPBE+D3 single point (18 atoms, 80 k-points): 1.9 min on 4 vCPUs (Intel Xeon)"}, {"method": "rVV10", "program": "VASP 6.6.1", "values": {"volume": 36.48, "a": 4.53, "b": 20.378, "c": 14.226}, "minus_measured": {"volume": 1.75, "a": 0.089, "b": 0.343, "c": 0.173}, "volume_above_measured_percent": 5.0}, {"method": "vdW-DF-cx", "program": "VASP 6.6.1", "values": {"volume": 34.35, "a": 4.454, "b": 19.962, "c": 13.908}, "minus_measured": {"volume": -0.38, "a": 0.013, "b": -0.073, "c": -0.145}, "volume_above_measured_percent": -1.1}, {"method": "vdW-DF2", "program": "VASP 6.6.1", "values": {"volume": 39.44, "a": 4.624, "b": 20.997, "c": 14.624}, "minus_measured": {"volume": 4.71, "a": 0.183, "b": 0.962, "c": 0.571}, "volume_above_measured_percent": 13.5}, {"method": "vdW-DF3-opt2", "program": "VASP 6.6.1", "values": {"volume": 34.87, "a": 4.476, "b": 20.059, "c": 13.982}, "minus_measured": {"volume": 0.14, "a": 0.035, "b": 0.024, "c": -0.071}, "volume_above_measured_percent": 0.4}], "meta-GGAs": [{"method": "LAK", "program": "VASP 6.6.1", "values": {"volume": 38.28, "a": 4.552, "b": 20.892, "c": 14.49}, "minus_measured": {"volume": 3.55, "a": 0.111, "b": 0.857, "c": 0.437}, "volume_above_measured_percent": 10.2}, {"method": "MS2", "program": "VASP 6.6.1", "values": {"volume": 35.7, "a": 4.476, "b": 20.404, "c": 14.07}, "minus_measured": {"volume": 0.97, "a": 0.035, "b": 0.369, "c": 0.017}, "volume_above_measured_percent": 2.8}, {"method": "revTPSS", "program": "VASP 6.6.1", "values": {"volume": 35.48, "a": 4.484, "b": 20.261, "c": 14.059}, "minus_measured": {"volume": 0.75, "a": 0.043, "b": 0.226, "c": 0.006}, "volume_above_measured_percent": 2.1}, {"method": "r²SCAN", "program": "our DFT code", "values": {"volume": 36.34, "a": 4.487, "b": 20.423, "c": 14.277}, "minus_measured": {"volume": 1.61, "a": 0.046, "b": 0.388, "c": 0.224}, "volume_above_measured_percent": 4.6, "vCPU_hours": 0.73, "longest_run": "Our DFT code, r²SCAN single point (18 atoms, 20 k-points, spin-polarised): 77 s on 4 vCPUs (Intel Xeon)"}, {"method": "r²SCAN", "program": "VASP 6.6.1", "values": {"volume": 36.38, "a": 4.488, "b": 20.445, "c": 14.272}, "minus_measured": {"volume": 1.65, "a": 0.047, "b": 0.41, "c": 0.219}, "volume_above_measured_percent": 4.7}, {"method": "r²SCAN", "program": "ABINIT 10.8.3", "values": {"volume": 36.55, "a": 4.493, "b": 20.487, "c": 14.293}, "minus_measured": {"volume": 1.82, "a": 0.052, "b": 0.452, "c": 0.24}, "volume_above_measured_percent": 5.2}, {"method": "r²SCAN+D3", "program": "our DFT code", "values": {"volume": 35.44, "a": 4.464, "b": 20.186, "c": 14.16}, "minus_measured": {"volume": 0.71, "a": 0.023, "b": 0.151, "c": 0.107}, "volume_above_measured_percent": 2.0, "vCPU_hours": 0.87, "longest_run": "Our DFT code, r²SCAN+D3 single point (18 atoms, 20 k-points, spin-polarised): 92 s on 4 vCPUs (Intel Xeon)"}, {"method": "r²SCAN+D4", "program": "our DFT code", "values": {"volume": 35.74, "a": 4.472, "b": 20.263, "c": 14.198}, "minus_measured": {"volume": 1.01, "a": 0.031, "b": 0.228, "c": 0.145}, "volume_above_measured_percent": 2.9, "vCPU_hours": 0.64, "longest_run": "Our DFT code, r²SCAN+D4 single point (18 atoms, 20 k-points, spin-polarised): 92 s on 4 vCPUs (Intel Xeon)"}, {"method": "r²SCAN+rVV10", "program": "our DFT code", "values": {"volume": 35.39, "a": 4.467, "b": 20.16, "c": 14.149}, "minus_measured": {"volume": 0.66, "a": 0.026, "b": 0.125, "c": 0.096}, "volume_above_measured_percent": 1.9, "vCPU_hours": 0.87, "longest_run": "Our DFT code, r²SCAN+rVV10 single point with band energies (18 atoms, 40 k-points, bands at 66 k-points): 66 s on 16 vCPUs (Intel Xeon)"}, {"method": "SCAN", "program": "VASP 6.6.1", "values": {"volume": 36.2, "a": 4.485, "b": 20.439, "c": 14.218}, "minus_measured": {"volume": 1.47, "a": 0.044, "b": 0.404, "c": 0.165}, "volume_above_measured_percent": 4.2}], "hybrid functionals": [{"method": "B3LYP", "program": "our DFT code", "values": {"volume": 38.59, "a": 4.545, "b": 21.025, "c": 14.538}, "minus_measured": {"volume": 3.86, "a": 0.104, "b": 0.99, "c": 0.485}, "volume_above_measured_percent": 11.1, "vCPU_hours": 3.1, "longest_run": "Our DFT code, B3LYP relaxation (18 atoms, 20 k-points, 7 steps): 3.5 min on 32 vCPUs (AMD EPYC)"}, {"method": "HSE06", "program": "our DFT code", "values": {"volume": 36.12, "a": 4.475, "b": 20.453, "c": 14.206}, "minus_measured": {"volume": 1.39, "a": 0.034, "b": 0.418, "c": 0.153}, "volume_above_measured_percent": 4.0, "vCPU_hours": 2.2, "longest_run": "Our DFT code, r²SCAN single point (18 atoms, 20 k-points, spin-polarised): 77 s on 4 vCPUs (Intel Xeon)"}, {"method": "HSE06", "program": "VASP 6.6.1", "values": {"volume": 36.08, "a": 4.463, "b": 20.365, "c": 14.291}, "minus_measured": {"volume": 1.35, "a": 0.022, "b": 0.33, "c": 0.238}, "volume_above_measured_percent": 3.9}, {"method": "HSE06+D3", "program": "our DFT code", "values": {"volume": 33.38, "a": 4.406, "b": 19.721, "c": 13.829}, "minus_measured": {"volume": -1.35, "a": -0.035, "b": -0.314, "c": -0.224}, "volume_above_measured_percent": -3.9, "vCPU_hours": 2.3, "longest_run": "Our DFT code, HSE06+D3 relaxation (18 atoms, 20 k-points, 7 steps): 1.9 min on 32 vCPUs (Intel Xeon)"}, {"method": "HSEsol", "program": "our DFT code", "values": {"volume": 34.54, "a": 4.431, "b": 20.061, "c": 13.988}, "minus_measured": {"volume": -0.19, "a": -0.01, "b": 0.026, "c": -0.065}, "volume_above_measured_percent": -0.6, "vCPU_hours": 11, "longest_run": "Our DFT code, HSEsol relaxation (18 atoms, 20 k-points, 7 steps): 15 min on 32 vCPUs (AMD EPYC)"}, {"method": "PBE0", "program": "our DFT code", "values": {"volume": 36.09, "a": 4.473, "b": 20.435, "c": 14.213}, "minus_measured": {"volume": 1.36, "a": 0.032, "b": 0.4, "c": 0.16}, "volume_above_measured_percent": 3.9, "vCPU_hours": 2.8, "longest_run": "Our DFT code, PBE0 relaxation (18 atoms, 20 k-points, 7 steps): 1.9 min on 32 vCPUs (AMD EPYC)"}, {"method": "r²SCAN0", "program": "our DFT code", "values": {"volume": 36.1, "a": 4.472, "b": 20.387, "c": 14.254}, "minus_measured": {"volume": 1.37, "a": 0.031, "b": 0.352, "c": 0.201}, "volume_above_measured_percent": 3.9, "vCPU_hours": 3.2, "longest_run": "Our DFT code, r²SCAN0 relaxation (18 atoms, 20 k-points, 6 steps): 2.4 min on 32 vCPUs (AMD EPYC)"}, {"method": "r²SCANh", "program": "our DFT code", "values": {"volume": 36.25, "a": 4.483, "b": 20.408, "c": 14.264}, "minus_measured": {"volume": 1.52, "a": 0.042, "b": 0.373, "c": 0.211}, "volume_above_measured_percent": 4.4, "vCPU_hours": 2.8, "longest_run": "Our DFT code, r²SCANh relaxation (18 atoms, 20 k-points, 6 steps): 1.7 min on 32 vCPUs (AMD EPYC)"}]}, "without_a_value": [{"methods": ["AM05 in VASP"], "why": "Our set-up doesn't run it."}, {"methods": ["optB88-vdW in VASP"], "why": "Our set-up doesn't run it."}, {"methods": ["r²SCAN-L in VASP"], "why": "Our set-up doesn't run it."}, {"methods": ["OFR2 in VASP"], "why": "Our set-up doesn't run it."}]}